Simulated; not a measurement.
{"formula": "In", "space_group": "I4/mmm", "property": "heat capacity and entropy", "units": {"heat capacity": "J/(K·mol of atoms)", "standard entropy": "J/(K·mol of atoms)"}, "notes": ["A measured heat capacity is at constant pressure, and so tends to lie above one at constant volume. It also includes any share of the spins and of the conduction electrons.", "A measured entropy includes any share of the spins and of the conduction electrons, and what expansion adds, which a value at a fixed volume leaves out.", "The starting structure is a measured one from the Crystallography Open Database, with 1 atom in the primitive cell.", "A method without structure_from relaxed the crystal itself. Its time sums all of its runs on this crystal, with any search of magnetic orders. A method with structure_from starts from that ground state, whose runs its time leaves out, and so does one with relaxed_again_from, which then relaxes the crystal by its own method. Runs on elements and free atoms, which many crystals share, are mostly left out too. Machines differ, so like runs' times can differ severalfold. K-points are counted before symmetry."], "measured": [{"quantity": "heat capacity", "value": 26.7, "conditions": "at 298.15 K, from a thermochemical table", "source": "quoted by the CRC Handbook of Chemistry and Physics, 2000"}, {"quantity": "standard entropy", "value": 57.8, "conditions": "at 298.15 K, from a thermochemical table", "source": "quoted by the CRC Handbook of Chemistry and Physics, 2000"}], "calculated": {"GGAs": [{"method": "PBEsol, quasi-harmonic to first order, at constant pressure, with the electrons' part, if any, at 300 K, on the crystal relaxed again in that", "program": "The DFT code; the learned potential PET-OMAD; the learned potential PET-MAD; the learned potential PET-OMat", "relaxed_again_from": "r²SCAN", "calculation": "quasi-harmonic phonons", "notes": ["Learned potentials only chose its wavevectors and screened its stability."], "values": {"heat capacity": 26.6}, "minus_measured": {"heat capacity": -0.1}, "vCPU_hours": 1.4, "longest_run": "PBEsol single point (4 atoms, 2,000 k-points): 56 s on 4 vCPUs (Intel Xeon)", "notes_on_the_results": {"notes": ["The crystal is stable throughout the zone in the learned potential PET-OMAD, on a structure that the potential relaxed and DFT didn't. But in the learned potentials PET-MAD and PET-OMat, which relax the structure in place of DFT, the crystal has imaginary modes of 8i and 17i cm⁻¹ at rest or under a slight strain."]}}], "meta-GGAs": [{"method": "r²SCAN, quasi-harmonic to first order, at constant pressure, with the electrons' part, if any, at 300 K", "program": "The DFT code; the learned potential PET-OMAD; the learned potential PET-MAD; the learned potential PET-OMat", "structure_from": "r²SCAN", "calculation": "quasi-harmonic phonons", "notes": ["Learned potentials only chose its wavevectors and screened its stability."], "caution": "Some of these results are doubtful; see the notes after them.", "values": {"heat capacity": 27.4}, "minus_measured": {"heat capacity": 0.7}, "vCPU_hours": 7.2, "longest_run": "r²SCAN single point (8 atoms, 144 k-points): 2.0 min on 4 vCPUs (Intel Xeon)", "notes_on_the_results": {"notes": ["The crystal is stable throughout the zone in the learned potentials PET-OMAD and PET-MAD, on structures that the potentials relaxed and DFT didn't. But in the learned potential PET-OMat, which relaxes the structure in place of DFT, the crystal has an imaginary mode of 21i cm⁻¹ at rest or under a slight strain."]}}]}, "without_a_value": [{"methods": ["quasi-harmonic phonons in a learned potential (potential: PET-MAD), on r²SCAN", "quasi-harmonic phonons in a learned potential (potential: PET-OMAD), on r²SCAN"], "why": "It ran, and gave no value of this that we count. Its report says: The expansion isn't settled, since some modes change so steeply with strain that the approximation fails by 300 K, as it does near a soft mode or in a very anharmonic crystal."}, {"methods": ["quasi-harmonic phonons in a learned potential (potential: PET-OMat), on r²SCAN"], "why": "It ran, and gave no value of this that we count. Its report says: Thermal expansion, quasi-harmonic to first order, in the learned potential PET-OMat, which learned PBE: not settled, since on a structure that the potential relaxed and DFT didn't, the crystal's phonons, averaged over its pulls and pushes, have an imaginary mode of 20i cm⁻¹ at q = (0.48, 0.02, 0.44). It may be unstable, or turn so under a slight strain, but a potential can also invent such a mode."}]}